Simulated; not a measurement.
{"formula": "CeB4", "space_group": "P4/mbm", "property": "cell", "units": {"volume": "Å³ per atom", "a": "Å", "c": "Å"}, "notes": ["The measured volume is a single paper's, mostly at room temperature, and other papers' can differ from it by 1 or 2%.", "A calculated cell leaves out zero-point and thermal expansion, unless its method names them.", "The starting structure is a measured one from the Crystallography Open Database, with 20 atoms in the primitive cell.", "Each ground state has the lowest of a few collinear magnetic orders, which needn't be the real crystal's.", "A method without structure_from relaxed the crystal itself. Its time sums all of its runs on this crystal, with any search of magnetic orders. A method with structure_from starts from that ground state, whose runs its time leaves out, and so does one with relaxed_again_from, which then relaxes the crystal by its own method. Runs on elements and free atoms, which many crystals share, are mostly left out too. Machines differ, so like runs' times can differ severalfold. K-points are counted before symmetry."], "measured": [{"quantity": "volume", "value": 10.64, "conditions": "at an unlisted temperature", "source": "Zeitschrift für Naturforschung B 62, 896, 2007; COD 7209492"}, {"quantity": "a", "value": 7.203, "conditions": "at an unlisted temperature", "source": "Zeitschrift für Naturforschung B 62, 896, 2007; COD 7209492"}, {"quantity": "c", "value": 4.101, "conditions": "at an unlisted temperature", "source": "Zeitschrift für Naturforschung B 62, 896, 2007; COD 7209492"}], "calculated": {"learned potentials": [{"method": "MACE-MPA-0 (a learned potential that was trained on PBE), at its own relaxed structure and not DFT's", "program": "UPET 0.3.1; MACE 0.3.16; ASE 3.30", "calculation": "a look by learned potentials", "values": {"volume": 10.51}, "minus_measured": {"volume": -0.13}, "vCPU_hours": 0.35, "longest_run": "The learned potentials MACE-MPA-0, PET-OMat and PET-OMATPES, relaxation in each (28 atoms): 50 s on 4 vCPUs (AMD EPYC)", "time_is_shared_with": ["PET-OMATPES", "PET-OMat"]}, {"method": "PET-OMat (a learned potential that was trained on PBE), at its own relaxed structure and not DFT's", "program": "UPET 0.3.1; MACE 0.3.16; ASE 3.30", "calculation": "a look by learned potentials", "values": {"volume": 10.48}, "minus_measured": {"volume": -0.16}, "vCPU_hours": 0.35, "longest_run": "The learned potentials MACE-MPA-0, PET-OMat and PET-OMATPES, relaxation in each (28 atoms): 50 s on 4 vCPUs (AMD EPYC)", "time_is_shared_with": ["PET-OMATPES", "MACE-MPA-0"]}, {"method": "PET-OMATPES (a learned potential that was trained on r²SCAN), at its own relaxed structure and not DFT's", "program": "UPET 0.3.1; MACE 0.3.16; ASE 3.30", "calculation": "a look by learned potentials", "values": {"volume": 10.49}, "minus_measured": {"volume": -0.15}, "vCPU_hours": 0.35, "longest_run": "The learned potentials MACE-MPA-0, PET-OMat and PET-OMATPES, relaxation in each (28 atoms): 50 s on 4 vCPUs (AMD EPYC)", "time_is_shared_with": ["PET-OMat", "MACE-MPA-0"]}], "the local density approximation": [{"method": "LDA", "program": "our DFT code", "values": {"volume": 10.06, "a": 7.079, "c": 4.016}, "minus_measured": {"volume": -0.58, "a": -0.124, "c": -0.085}, "volume_above_measured_percent": -5.4, "magnetic_order": "none", "vCPU_hours": 0.6, "longest_run": "Our DFT code, LDA single point (20 atoms, 160 k-points, spin-polarised, light settings): 56 s on 4 vCPUs (AMD EPYC)"}], "GGAs": [{"method": "AM05", "program": "VASP 6.6.1", "values": {"volume": 10.24, "a": 7.123, "c": 4.037}, "minus_measured": {"volume": -0.4, "a": -0.08, "c": -0.064}, "volume_above_measured_percent": -3.7, "magnetic_order": "none"}, {"method": "BLYP", "program": "our DFT code", "values": {"volume": 10.84, "a": 7.244, "c": 4.132}, "minus_measured": {"volume": 0.2, "a": 0.041, "c": 0.031}, "volume_above_measured_percent": 1.9, "magnetic_order": "none", "vCPU_hours": 0.89, "longest_run": "Our DFT code, BLYP single point (20 atoms, 160 k-points, spin-polarised, light settings): 69 s on 4 vCPUs (AMD EPYC)"}, {"method": "PBE", "program": "VASP 6.6.1", "values": {"volume": 10.49, "a": 7.176, "c": 4.075}, "minus_measured": {"volume": -0.15, "a": -0.027, "c": -0.026}, "volume_above_measured_percent": -1.4, "magnetic_order": "none"}, {"method": "PBE", "program": "our DFT code", "values": {"volume": 10.49, "a": 7.175, "c": 4.075}, "minus_measured": {"volume": -0.15, "a": -0.028, "c": -0.026}, "volume_above_measured_percent": -1.4, "magnetic_order": "none", "vCPU_hours": 0.86, "longest_run": "Our DFT code, PBE single point (20 atoms, 160 k-points, spin-polarised, light settings): 70 s on 4 vCPUs (AMD EPYC)"}, {"method": "PBEsol", "program": "our DFT code", "values": {"volume": 10.27, "a": 7.128, "c": 4.042}, "minus_measured": {"volume": -0.37, "a": -0.075, "c": -0.059}, "volume_above_measured_percent": -3.5, "magnetic_order": "none", "vCPU_hours": 0.75, "longest_run": "Our DFT code, PBEsol single point (20 atoms, 160 k-points, spin-polarised, light settings): 75 s on 4 vCPUs (AMD EPYC)"}, {"method": "PBEsol", "program": "VASP 6.6.1", "values": {"volume": 10.27, "a": 7.129, "c": 4.041}, "minus_measured": {"volume": -0.37, "a": -0.074, "c": -0.06}, "volume_above_measured_percent": -3.5, "magnetic_order": "none"}, {"method": "revPBE", "program": "our DFT code", "values": {"volume": 10.63, "a": 7.207, "c": 4.094}, "minus_measured": {"volume": -0.01, "a": 0.004, "c": -0.007}, "volume_above_measured_percent": -0.1, "magnetic_order": "none", "vCPU_hours": 0.89, "longest_run": "Our DFT code, revPBE single point (20 atoms, 160 k-points, spin-polarised, light settings): 68 s on 4 vCPUs (AMD EPYC)"}, {"method": "RPBE", "program": "our DFT code", "values": {"volume": 10.68, "a": 7.217, "c": 4.1}, "minus_measured": {"volume": 0.04, "a": 0.014, "c": -0.001}, "volume_above_measured_percent": 0.4, "magnetic_order": "none", "vCPU_hours": 0.74, "longest_run": "Our DFT code, RPBE single point (20 atoms, 160 k-points, spin-polarised, light settings): 83 s on 4 vCPUs (AMD EPYC)"}], "GGAs with dispersion forces": [{"method": "BEEF-vdW", "program": "VASP 6.6.1", "values": {"volume": 10.59, "a": 7.192, "c": 4.093}, "minus_measured": {"volume": -0.05, "a": -0.011, "c": -0.008}, "volume_above_measured_percent": -0.5, "magnetic_order": "ferromagnetic"}, {"method": "optB86b-vdW", "program": "VASP 6.6.1", "values": {"volume": 10.46, "a": 7.169, "c": 4.07}, "minus_measured": {"volume": -0.18, "a": -0.034, "c": -0.031}, "volume_above_measured_percent": -1.7, "magnetic_order": "none"}, {"method": "optB88-vdW", "program": "VASP 6.6.1", "values": {"volume": 10.56, "a": 7.187, "c": 4.088}, "minus_measured": {"volume": -0.08, "a": -0.016, "c": -0.013}, "volume_above_measured_percent": -0.8, "magnetic_order": "none"}, {"method": "PBE+D3", "program": "our DFT code", "values": {"volume": 10.23, "a": 7.116, "c": 4.042}, "minus_measured": {"volume": -0.41, "a": -0.087, "c": -0.059}, "volume_above_measured_percent": -3.8, "magnetic_order": "none", "vCPU_hours": 0.78, "longest_run": "Our DFT code, PBE+D3 single point (20 atoms, 160 k-points, spin-polarised, light settings): 77 s on 4 vCPUs (AMD EPYC)"}, {"method": "rev-vdW-DF2", "program": "VASP 6.6.1", "values": {"volume": 10.44, "a": 7.163, "c": 4.067}, "minus_measured": {"volume": -0.2, "a": -0.04, "c": -0.034}, "volume_above_measured_percent": -1.9, "magnetic_order": "none"}, {"method": "revPBE+D3", "program": "our DFT code", "values": {"volume": 10.14, "a": 7.094, "c": 4.032}, "minus_measured": {"volume": -0.5, "a": -0.109, "c": -0.069}, "volume_above_measured_percent": -4.7, "magnetic_order": "none", "vCPU_hours": 0.83, "longest_run": "Our DFT code, revPBE+D3 single point (20 atoms, 160 k-points, spin-polarised, light settings): 69 s on 4 vCPUs (AMD EPYC)"}, {"method": "rVV10", "program": "VASP 6.6.1", "values": {"volume": 10.63, "a": 7.201, "c": 4.099}, "minus_measured": {"volume": -0.01, "a": -0.002, "c": -0.002}, "volume_above_measured_percent": -0.1, "magnetic_order": "none"}, {"method": "vdW-DF-cx", "program": "VASP 6.6.1", "values": {"volume": 10.42, "a": 7.162, "c": 4.061}, "minus_measured": {"volume": -0.22, "a": -0.041, "c": -0.04}, "volume_above_measured_percent": -2.1, "magnetic_order": "none"}, {"method": "vdW-DF2", "program": "VASP 6.6.1", "values": {"volume": 11.0, "a": 7.275, "c": 4.157}, "minus_measured": {"volume": 0.36, "a": 0.072, "c": 0.056}, "volume_above_measured_percent": 3.4, "magnetic_order": "ferromagnetic, undecided"}, {"method": "vdW-DF3-opt2", "program": "VASP 6.6.1", "values": {"volume": 10.4, "a": 7.155, "c": 4.062}, "minus_measured": {"volume": -0.24, "a": -0.048, "c": -0.039}, "volume_above_measured_percent": -2.3, "magnetic_order": "none"}], "meta-GGAs": [{"method": "LAK", "program": "VASP 6.6.1", "values": {"volume": 10.78, "a": 7.235, "c": 4.117}, "minus_measured": {"volume": 0.14, "a": 0.032, "c": 0.016}, "volume_above_measured_percent": 1.3, "magnetic_order": "antiferromagnetic"}, {"method": "MS2", "program": "VASP 6.6.1", "notes": ["In our tests on magnetic metals, MS2's runs in VASP on one structure settled in states up to 0.17 eV per atom apart."], "values": {"volume": 10.43, "a": 7.158, "c": 4.072}, "minus_measured": {"volume": -0.21, "a": -0.045, "c": -0.029}, "volume_above_measured_percent": -2.0, "magnetic_order": "antiferromagnetic"}, {"method": "revTPSS", "program": "VASP 6.6.1", "values": {"volume": 10.3, "a": 7.138, "c": 4.044}, "minus_measured": {"volume": -0.34, "a": -0.065, "c": -0.057}, "volume_above_measured_percent": -3.2, "magnetic_order": "none"}, {"method": "r²SCAN", "program": "our DFT code", "values": {"volume": 10.5, "a": 7.178, "c": 4.076}, "minus_measured": {"volume": -0.14, "a": -0.025, "c": -0.025}, "volume_above_measured_percent": -1.3, "magnetic_order": "ferromagnetic", "vCPU_hours": 4.3, "longest_run": "Our DFT code, r²SCAN single point (40 atoms, 96 k-points, spin-polarised, light settings): 95 s on 16 vCPUs (AMD EPYC)"}, {"method": "r²SCAN", "program": "VASP 6.6.1", "values": {"volume": 10.5, "a": 7.179, "c": 4.075}, "minus_measured": {"volume": -0.14, "a": -0.024, "c": -0.026}, "volume_above_measured_percent": -1.3, "magnetic_order": "none"}, {"method": "r²SCAN+D3", "program": "our DFT code", "values": {"volume": 10.38, "a": 7.15, "c": 4.059}, "minus_measured": {"volume": -0.26, "a": -0.053, "c": -0.042}, "volume_above_measured_percent": -2.5, "magnetic_order": "ferromagnetic, too faint to trust", "vCPU_hours": 3.9, "longest_run": "Our DFT code, r²SCAN+D3 single point (20 atoms, 160 k-points, spin-polarised, light settings): 1.9 min on 16 vCPUs (Intel Xeon)"}, {"method": "r²SCAN+D4", "program": "our DFT code", "values": {"volume": 10.4, "a": 7.157, "c": 4.061}, "minus_measured": {"volume": -0.24, "a": -0.046, "c": -0.04}, "volume_above_measured_percent": -2.2, "magnetic_order": "ferromagnetic, too faint to trust", "vCPU_hours": 3.4, "longest_run": "Our DFT code, r²SCAN+D4 single point (20 atoms, 160 k-points, spin-polarised, light settings): 2.0 min on 16 vCPUs (Intel Xeon)"}, {"method": "r²SCAN+rVV10", "program": "our DFT code", "values": {"volume": 10.45, "a": 7.166, "c": 4.068}, "minus_measured": {"volume": -0.19, "a": -0.037, "c": -0.033}, "volume_above_measured_percent": -1.8, "magnetic_order": "ferromagnetic, too faint to trust", "vCPU_hours": 4.0, "longest_run": "Our DFT code, r²SCAN+rVV10 relaxation (20 atoms, 180 k-points, spin-polarised, 6 steps): 1.9 min on 16 vCPUs (AMD EPYC)"}, {"method": "r²SCAN-L", "program": "VASP 6.6.1", "values": {"volume": 10.54, "a": 7.188, "c": 4.081}, "minus_measured": {"volume": -0.1, "a": -0.015, "c": -0.02}, "volume_above_measured_percent": -0.9, "magnetic_order": "none"}, {"method": "SCAN", "program": "VASP 6.6.1", "values": {"volume": 10.4, "a": 7.154, "c": 4.065}, "minus_measured": {"volume": -0.24, "a": -0.049, "c": -0.036}, "volume_above_measured_percent": -2.2, "magnetic_order": "antiferromagnetic, undecided"}], "hybrid functionals": [{"method": "B3LYP", "program": "our DFT code", "values": {"volume": 11.03, "a": 7.279, "c": 4.163}, "minus_measured": {"volume": 0.39, "a": 0.076, "c": 0.062}, "volume_above_measured_percent": 3.7, "magnetic_order": "ferromagnetic", "vCPU_hours": 10.0, "longest_run": "Our DFT code, B3LYP relaxation (20 atoms, 54 k-points, spin-polarised, 6 steps): 21 min on 16 vCPUs (Intel Xeon)"}, {"method": "HSE06", "program": "our DFT code", "values": {"volume": 10.77, "a": 7.23, "c": 4.121}, "minus_measured": {"volume": 0.13, "a": 0.027, "c": 0.02}, "volume_above_measured_percent": 1.2, "magnetic_order": "ferromagnetic", "vCPU_hours": 9.4, "longest_run": "Our DFT code, HSE06 relaxation (20 atoms, 54 k-points, spin-polarised, 5 steps): 19 min on 16 vCPUs (Intel Xeon)"}, {"method": "HSE06+D3", "program": "our DFT code", "values": {"volume": 10.42, "a": 7.151, "c": 4.076}, "minus_measured": {"volume": -0.22, "a": -0.052, "c": -0.025}, "volume_above_measured_percent": -2.0, "magnetic_order": "ferromagnetic", "vCPU_hours": 9.3, "longest_run": "Our DFT code, HSE06+D3 relaxation (20 atoms, 54 k-points, spin-polarised, 6 steps): 19 min on 16 vCPUs (Intel Xeon)"}, {"method": "HSEsol", "program": "our DFT code", "values": {"volume": 10.59, "a": 7.194, "c": 4.094}, "minus_measured": {"volume": -0.05, "a": -0.009, "c": -0.007}, "volume_above_measured_percent": -0.4, "magnetic_order": "ferromagnetic", "vCPU_hours": 11, "longest_run": "Our DFT code, HSEsol relaxation (20 atoms, 54 k-points, spin-polarised, 5 steps): 23 min on 16 vCPUs (AMD EPYC)"}, {"method": "PBE0", "program": "our DFT code", "values": {"volume": 10.21, "a": 7.125, "c": 4.024}, "minus_measured": {"volume": -0.43, "a": -0.078, "c": -0.077}, "volume_above_measured_percent": -4.0, "magnetic_order": "none", "vCPU_hours": 7.5, "longest_run": "Our DFT code, PBE0 relaxation (20 atoms, 54 k-points, spin-polarised, 7 steps): 6.7 min on 16 vCPUs (AMD EPYC)"}, {"method": "r²SCAN0", "program": "our DFT code", "values": {"volume": 10.85, "a": 7.245, "c": 4.135}, "minus_measured": {"volume": 0.21, "a": 0.042, "c": 0.034}, "volume_above_measured_percent": 2.0, "magnetic_order": "ferromagnetic", "vCPU_hours": 10, "longest_run": "Our DFT code, r²SCAN0 relaxation (20 atoms, 54 k-points, spin-polarised, 6 steps): 21 min on 16 vCPUs (AMD EPYC)"}, {"method": "r²SCANh", "program": "our DFT code", "values": {"volume": 10.75, "a": 7.228, "c": 4.115}, "minus_measured": {"volume": 0.11, "a": 0.025, "c": 0.014}, "volume_above_measured_percent": 1.0, "magnetic_order": "ferromagnetic", "vCPU_hours": 6.5, "longest_run": "Our DFT code, r²SCANh relaxation (20 atoms, 54 k-points, spin-polarised, 6 steps): 7.8 min on 16 vCPUs (AMD EPYC)"}]}, "without_a_value": [{"methods": ["r²SCAN in ABINIT"], "why": "Our set-up doesn't run it."}, {"methods": ["OFR2 in VASP"], "why": "Our set-up doesn't run it."}]}